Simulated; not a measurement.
{"formula": "CsF", "space_group": "Fm-3m", "property": "formation and cohesive energy", "units": {"formation energy": "eV per atom", "cohesive energy": "eV per atom"}, "notes": ["A measured enthalpy of formation is usually for about 298 K, and from the elements in their standard states. It includes zero-point motion and the heat that the compound and its elements take up from 0 K, which a calculated formation energy leaves out.", "The measured volume is a single paper's, mostly at room temperature, and other papers' can differ from it by 1 or 2%.", "The starting structure is a measured one from the Crystallography Open Database, with 2 atoms in the primitive cell.", "A method without structure_from relaxed the crystal itself. Its time sums all of its runs on this crystal, with any search of magnetic orders. A method with structure_from starts from that ground state, whose runs its time leaves out, and so does one with relaxed_again_from, which then relaxes the crystal by its own method. Runs on elements and free atoms, which many crystals share, are mostly left out too. Machines differ, so like runs' times can differ severalfold. K-points are counted before symmetry."], "measured": [{"quantity": "enthalpy of formation", "value": -2.868, "conditions": "at 298 K, from a table of recommended values, taken here to be of the form with space group Fm-3m", "source": "assessed by Wagman et al., NBS Technical Note 270-8, 1981"}, {"quantity": "cohesive energy", "value": 3.68, "conditions": "as an enthalpy, which we made from the first enthalpy of formation above and the elements' measured enthalpies of atomisation at 298 K", "source": "for the elements, Cox et al., CODATA Key Values for Thermodynamics, 1989", "remark": "Vibrations, and the free atoms' spin–orbit coupling, usually put such a value below the cohesive energy that is calculated without them, most of all with light or with heavy elements."}], "calculated": {"learned potentials": [{"method": "MACE-MPA-0 (a learned potential that was trained on PBE), at its own relaxed structure and not DFT's", "program": "UPET 0.3.1; MACE 0.3.16; ASE 3.30", "values": {"formation energy": -2.616}, "minus_measured": {"formation energy": 0.252}, "vCPU_hours": 0.21, "longest_run": "The learned potentials MACE-MPA-0, PET-MAD, PET-OMat and PET-OMATPES, relaxation in each (7 atoms): 45 s on 4 vCPUs (AMD EPYC)", "time_is_shared_with": ["PET-MAD", "PET-OMATPES", "PET-OMat"]}, {"method": "PET-MAD (a learned potential that was trained on r²SCAN), at its own relaxed structure and not DFT's", "program": "UPET 0.3.1; MACE 0.3.16; ASE 3.30", "values": {"formation energy": -2.873}, "minus_measured": {"formation energy": -0.005}, "vCPU_hours": 0.21, "longest_run": "The learned potentials MACE-MPA-0, PET-MAD, PET-OMat and PET-OMATPES, relaxation in each (7 atoms): 45 s on 4 vCPUs (AMD EPYC)", "time_is_shared_with": ["PET-OMATPES", "PET-OMat", "MACE-MPA-0"]}, {"method": "PET-OMat (a learned potential that was trained on PBE), at its own relaxed structure and not DFT's", "program": "UPET 0.3.1; MACE 0.3.16; ASE 3.30", "values": {"formation energy": -2.642}, "minus_measured": {"formation energy": 0.226}, "vCPU_hours": 0.21, "longest_run": "The learned potentials MACE-MPA-0, PET-MAD, PET-OMat and PET-OMATPES, relaxation in each (7 atoms): 45 s on 4 vCPUs (AMD EPYC)", "time_is_shared_with": ["PET-MAD", "PET-OMATPES", "MACE-MPA-0"]}, {"method": "PET-OMATPES (a learned potential that was trained on r²SCAN), at its own relaxed structure and not DFT's", "program": "UPET 0.3.1; MACE 0.3.16; ASE 3.30", "values": {"formation energy": -2.865}, "minus_measured": {"formation energy": 0.003}, "vCPU_hours": 0.21, "longest_run": "The learned potentials MACE-MPA-0, PET-MAD, PET-OMat and PET-OMATPES, relaxation in each (7 atoms): 45 s on 4 vCPUs (AMD EPYC)", "time_is_shared_with": ["PET-MAD", "PET-OMat", "MACE-MPA-0"]}], "the local density approximation": [{"method": "LDA", "program": "our DFT code", "notes": ["Its PAW files were made for PBE, and in tests two programs' LDA formation energies typically differed by 0.01 eV per atom, and by 0.02 in oxides."], "values": {"formation energy": -2.852}, "minus_measured": {"formation energy": 0.016}, "volume_above_measured_percent": -9.5, "vCPU_hours": 0.017, "longest_run": "Our DFT code, LDA single point (2 atoms, 6×6×6 k-mesh, spin-polarised): 5 s on 4 vCPUs (Intel Xeon)"}], "GGAs": [{"method": "BLYP", "program": "our DFT code", "values": {"formation energy": -2.713}, "minus_measured": {"formation energy": 0.155}, "volume_above_measured_percent": 10.7, "vCPU_hours": 0.0089, "longest_run": "Our DFT code, BLYP relaxation (2 atoms, 6×6×6 k-mesh, 5 steps): 3 s on 4 vCPUs (Intel Xeon)"}, {"method": "PBE", "program": "VASP 6.6.1", "values": {"formation energy": -2.636}, "minus_measured": {"formation energy": 0.232}, "volume_above_measured_percent": 5.6}, {"method": "PBE", "program": "our DFT code", "values": {"formation energy": -2.632}, "minus_measured": {"formation energy": 0.236}, "volume_above_measured_percent": 5.6, "vCPU_hours": 0.0078, "longest_run": "Our DFT code, PBE single point (2 atoms, 6×6×6 k-mesh, spin-polarised): 2 s on 4 vCPUs (AMD EPYC)"}, {"method": "PBEsol", "program": "our DFT code", "values": {"formation energy": -2.657}, "minus_measured": {"formation energy": 0.211}, "volume_above_measured_percent": -2.6, "vCPU_hours": 0.019, "longest_run": "Our DFT code, PBEsol relaxation (2 atoms, 6×6×6 k-mesh, 4 steps): 11 s on 4 vCPUs (Intel Xeon)"}, {"method": "PBEsol", "program": "VASP 6.6.1", "values": {"formation energy": -2.661}, "minus_measured": {"formation energy": 0.207}, "volume_above_measured_percent": -2.5}, {"method": "revPBE", "program": "our DFT code", "values": {"formation energy": -2.537}, "minus_measured": {"formation energy": 0.331}, "volume_above_measured_percent": 14.5, "vCPU_hours": 0.016, "longest_run": "Our DFT code, revPBE relaxation (2 atoms, 6×6×6 k-mesh, 3 steps): 9 s on 4 vCPUs (Intel Xeon)"}, {"method": "RPBE", "program": "our DFT code", "values": {"formation energy": -2.543}, "minus_measured": {"formation energy": 0.325}, "volume_above_measured_percent": 16.7, "vCPU_hours": 0.011, "longest_run": "Our DFT code, RPBE relaxation (2 atoms, 6×6×6 k-mesh, 5 steps): 3 s on 4 vCPUs (Intel Xeon)"}], "GGAs with dispersion forces": [{"method": "BEEF-vdW", "program": "VASP 6.6.1", "values": {"formation energy": -2.793}, "minus_measured": {"formation energy": 0.075}, "volume_above_measured_percent": 10.5}, {"method": "optB86b-vdW", "program": "VASP 6.6.1", "values": {"formation energy": -2.819}, "minus_measured": {"formation energy": 0.049}, "volume_above_measured_percent": -1.0}, {"method": "optB88-vdW", "program": "VASP 6.6.1", "values": {"formation energy": -2.883}, "minus_measured": {"formation energy": -0.015}, "volume_above_measured_percent": -0.8}, {"method": "PBE+D3", "program": "our DFT code", "values": {"formation energy": -2.718}, "minus_measured": {"formation energy": 0.15}, "volume_above_measured_percent": 2.0, "vCPU_hours": 0.011, "longest_run": "Our DFT code, PBE+D3 relaxation (2 atoms, 6×6×6 k-mesh, 4 steps): 3 s on 4 vCPUs (AMD EPYC)"}, {"method": "rev-vdW-DF2", "program": "VASP 6.6.1", "values": {"formation energy": -2.785}, "minus_measured": {"formation energy": 0.083}, "volume_above_measured_percent": -0.3}, {"method": "revPBE+D3", "program": "our DFT code", "values": {"formation energy": -2.681}, "minus_measured": {"formation energy": 0.187}, "volume_above_measured_percent": 7.4, "vCPU_hours": 0.012, "longest_run": "Our DFT code, revPBE+D3 relaxation (2 atoms, 6×6×6 k-mesh, 4 steps): 5 s on 4 vCPUs (Intel Xeon)"}, {"method": "rVV10", "program": "VASP 6.6.1", "values": {"formation energy": -2.823}, "minus_measured": {"formation energy": 0.045}, "volume_above_measured_percent": -0.9}, {"method": "vdW-DF-cx", "program": "VASP 6.6.1", "values": {"formation energy": -2.763}, "minus_measured": {"formation energy": 0.105}, "volume_above_measured_percent": -0.9}, {"method": "vdW-DF2", "program": "VASP 6.6.1", "values": {"formation energy": -2.927}, "minus_measured": {"formation energy": -0.059}, "volume_above_measured_percent": 6.1}, {"method": "vdW-DF3-opt2", "program": "VASP 6.6.1", "values": {"formation energy": -2.811}, "minus_measured": {"formation energy": 0.057}, "volume_above_measured_percent": -1.8}, {"method": "BEEF-vdW, with its ensemble's spread", "program": "VASP 6.6.1", "relaxed_again_from": "r²SCAN", "uncertainty_of_the_calculation": {"formation energy": 0.22}, "values": {"formation energy": -2.793}, "minus_measured": {"formation energy": 0.075}}], "meta-GGAs": [{"method": "LAK", "program": "VASP 6.6.1", "values": {"formation energy": -2.949}, "minus_measured": {"formation energy": -0.081}, "volume_above_measured_percent": -0.2}, {"method": "MS2", "program": "VASP 6.6.1", "values": {"formation energy": -2.632}, "minus_measured": {"formation energy": 0.236}, "volume_above_measured_percent": 0.6}, {"method": "revTPSS", "program": "VASP 6.6.1", "notes": ["In our tests this functional took one or more elements, which it isn't run on, to energies that seem too low by over 0.1 eV per atom. A compound could do the same."], "values": {"formation energy": -2.607}, "minus_measured": {"formation energy": 0.261}, "volume_above_measured_percent": 2.8}, {"method": "r²SCAN", "program": "our DFT code", "values": {"formation energy": -2.856, "cohesive energy": 3.64}, "minus_measured": {"formation energy": 0.012, "cohesive energy": -0.04}, "volume_above_measured_percent": 0.2, "vCPU_hours": 0.026, "longest_run": "Our DFT code, r²SCAN relaxation (2 atoms, 6×6×6 k-mesh, 2 steps): 10 s on 4 vCPUs (Intel Xeon)"}, {"method": "r²SCAN", "program": "VASP 6.6.1", "values": {"formation energy": -2.864, "cohesive energy": 3.63}, "minus_measured": {"formation energy": 0.004, "cohesive energy": -0.05}, "volume_above_measured_percent": 0.2}, {"method": "r²SCAN", "program": "ABINIT 10.8.3", "notes": ["With this program's PAW files, the formation energies of some oxides, nitrides and fluorides lay 0.04 to 0.07 eV per atom from another program's in tests."], "values": {"formation energy": -2.846}, "minus_measured": {"formation energy": 0.022}, "volume_above_measured_percent": 1.0}, {"method": "r²SCAN+D3", "program": "our DFT code", "values": {"formation energy": -2.903}, "minus_measured": {"formation energy": -0.035}, "volume_above_measured_percent": -1.3, "vCPU_hours": 0.017, "longest_run": "Our DFT code, r²SCAN+D3 relaxation (2 atoms, 6×6×6 k-mesh, 4 steps): 4 s on 4 vCPUs (Intel Xeon)"}, {"method": "r²SCAN+D4", "program": "our DFT code", "values": {"formation energy": -2.881}, "minus_measured": {"formation energy": -0.013}, "volume_above_measured_percent": -0.6, "vCPU_hours": 0.018, "longest_run": "Our DFT code, r²SCAN+D4 relaxation (2 atoms, 6×6×6 k-mesh, 4 steps): 7 s on 4 vCPUs (Intel Xeon)"}, {"method": "r²SCAN+rVV10", "program": "our DFT code", "values": {"formation energy": -2.919, "cohesive energy": 3.75}, "minus_measured": {"formation energy": -0.051, "cohesive energy": 0.07}, "volume_above_measured_percent": -2.9, "vCPU_hours": 0.052, "longest_run": "Our DFT code, r²SCAN+rVV10 relaxation (2 atoms, 6×6×6 k-mesh, 4 steps): 27 s on 4 vCPUs (Intel Xeon)"}, {"method": "r²SCAN-L", "program": "VASP 6.6.1", "notes": ["In our tests this functional took one or more elements, which it isn't run on, to energies that seem too low by over 0.1 eV per atom. A compound could do the same."], "values": {"formation energy": -2.748}, "minus_measured": {"formation energy": 0.12}, "volume_above_measured_percent": -0.4}, {"method": "SCAN", "program": "VASP 6.6.1", "values": {"formation energy": -2.878}, "minus_measured": {"formation energy": -0.01}, "volume_above_measured_percent": -1.1}], "hybrid functionals": [{"method": "B3LYP", "program": "our DFT code", "values": {"formation energy": -2.82}, "minus_measured": {"formation energy": 0.048}, "volume_above_measured_percent": 6.9, "vCPU_hours": 0.17, "longest_run": "Our DFT code, B3LYP relaxation (2 atoms, 4×4×4 k-mesh, 4 steps): 27 s on 16 vCPUs (Intel Xeon)"}, {"method": "HSE06", "program": "our DFT code", "values": {"formation energy": -2.701}, "minus_measured": {"formation energy": 0.167}, "volume_above_measured_percent": 3.3, "vCPU_hours": 0.094, "longest_run": "Our DFT code, r²SCAN relaxation (2 atoms, 6×6×6 k-mesh, 2 steps): 10 s on 4 vCPUs (Intel Xeon)"}, {"method": "HSE06", "program": "VASP 6.6.1", "values": {"formation energy": -2.704}, "minus_measured": {"formation energy": 0.164}, "volume_above_measured_percent": 2.9}, {"method": "HSE06+D3", "program": "our DFT code", "values": {"formation energy": -2.844}, "minus_measured": {"formation energy": 0.024}, "volume_above_measured_percent": -2.9, "vCPU_hours": 0.12, "longest_run": "Our DFT code, r²SCAN+rVV10 relaxation (2 atoms, 6×6×6 k-mesh, 4 steps): 27 s on 4 vCPUs (Intel Xeon)"}, {"method": "HSEsol", "program": "our DFT code", "values": {"formation energy": -2.735}, "minus_measured": {"formation energy": 0.133}, "volume_above_measured_percent": -3.1, "vCPU_hours": 0.091, "longest_run": "Our DFT code, r²SCAN relaxation (2 atoms, 6×6×6 k-mesh, 2 steps): 10 s on 4 vCPUs (Intel Xeon)"}, {"method": "PBE0", "program": "our DFT code", "values": {"formation energy": -2.722}, "minus_measured": {"formation energy": 0.146}, "volume_above_measured_percent": 2.9, "vCPU_hours": 0.12, "longest_run": "Our DFT code, PBE0 relaxation (2 atoms, 4×4×4 k-mesh, 3 steps): 17 s on 16 vCPUs (Intel Xeon)"}, {"method": "r²SCAN0", "program": "our DFT code", "values": {"formation energy": -2.885}, "minus_measured": {"formation energy": -0.017}, "volume_above_measured_percent": -1.2, "vCPU_hours": 0.07, "longest_run": "Our DFT code, r²SCAN relaxation (2 atoms, 6×6×6 k-mesh, 2 steps): 10 s on 4 vCPUs (Intel Xeon)"}, {"method": "r²SCANh", "program": "our DFT code", "values": {"formation energy": -2.868}, "minus_measured": {"formation energy": 0.0}, "volume_above_measured_percent": -0.3, "vCPU_hours": 0.12, "longest_run": "Our DFT code, r²SCANh relaxation (2 atoms, 4×4×4 k-mesh, 3 steps): 14 s on 16 vCPUs (Intel Xeon)"}], "the RPA": [{"method": "RPA", "program": "VASP 6.6.1", "structure_from": "r²SCAN", "uncertainty_of_the_calculation": {"formation energy": 0.03}, "notes": ["The RPA's orbitals, r²SCAN's and not PBEsol's, were chosen here partly because they matched measured energies and volumes slightly better, in tests that may have included this crystal."], "values": {"formation energy": -2.85}, "minus_measured": {"formation energy": 0.02}}], "quantum Monte Carlo and coupled clusters": [{"method": "AFQMC", "program": "Our DFT code; VASP 6.6.1", "structure_from": "r²SCAN", "uncertainty_of_the_calculation": {"cohesive energy": 0.06}, "notes": ["Our DFT code calculated the energy by auxiliary-field quantum Monte Carlo (AFQMC) for the structure that r²SCAN relaxed, in a supercell of 8 atoms at one k-point, with a basis made from PBEsol's orbitals. VASP carried it to the infinite crystal by the random-phase approximation (RPA) on Hartree–Fock orbitals."], "values": {"cohesive energy": 3.72}, "minus_measured": {"cohesive energy": 0.04}}, {"method": "diffusion Monte Carlo", "program": "QMCPACK 4.4.0; Quantum ESPRESSO 7.5", "structure_from": "r²SCAN", "uncertainty_of_the_calculation": {"cohesive energy": 0.08}, "values": {"cohesive energy": 3.64}, "minus_measured": {"cohesive energy": -0.04}}]}, "without_a_value": [{"methods": ["AM05 in VASP"], "why": "It ran, and gave no value of this that we count. Its report says: Elemental F couldn't be calculated in AM05, so there is no formation energy."}, {"methods": ["OFR2 in VASP"], "why": "Our set-up doesn't run it."}]}